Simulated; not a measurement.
{"formula": "Nb4AlC3", "space_group": "P6_3/mmc", "property": "stiffness", "units": {"isotropic shear modulus": "GPa", "isotropic Young's modulus": "GPa", "hardness": "GPa"}, "notes": ["Crystals usually soften as they warm, so a modulus that is measured at room temperature tends to lie below the true one at 0 K.", "A hardness depends on the load, and on the sample's defects and grain size.", "The starting structure is a calculated one from the Materials Project, with 16 atoms in the primitive cell.", "A method without structure_from relaxed the crystal itself. Its time sums all of its runs on this crystal, with any search of magnetic orders. A method with structure_from starts from that ground state, whose runs its time leaves out, and so does one with relaxed_again_from, which then relaxes the crystal by its own method. Runs on elements and free atoms, which many crystals share, are mostly left out too. Machines differ, so like runs' times can differ severalfold. K-points are counted before symmetry."], "notes_on_several_methods": [{"methods": ["B3LYP", "PBE0", "r²SCAN0", "r²SCANh"], "note": "With unscreened exchange a metal's shear constants may be further off."}, {"methods": ["B3LYP", "HSE06", "HSE06+D3", "HSEsol", "PBE0", "r²SCAN0", "r²SCANh"], "note": "Those differ slightly, which adds to the error of any difference between the runs, and can by itself fail a check."}], "caution": "Some of these results are doubtful; see the notes after them.", "measured": [{"quantity": "isotropic shear modulus", "value": 127, "source": "quoted by Downes et al., Chemistry of Materials, 2026"}, {"quantity": "isotropic Young's modulus", "value": 306, "source": "quoted by Downes et al., Chemistry of Materials, 2026"}, {"quantity": "hardness", "value": 2.6, "conditions": "a Vickers hardness, under 200 N, by indentation, on a polycrystal", "source": "Hu et al., Sintering of Ceramics – New Emerging Techniques, 2012"}], "calculated": {"the local density approximation": [{"method": "LDA", "program": "our DFT code", "structure_from": "LDA", "calculation": "small strains", "values": {"isotropic shear modulus": 160, "isotropic Young's modulus": 392}, "minus_measured": {"isotropic shear modulus": 33, "isotropic Young's modulus": 86}, "vCPU_hours": 0.91, "longest_run": "Our DFT code, LDA relaxation in a fixed cell for the elastic constants (16 atoms, 1,452 k-points, 6 steps): 83 s on 16 vCPUs (AMD EPYC)"}], "GGAs": [{"method": "AM05", "program": "VASP 6.6.1", "structure_from": "AM05", "calculation": "small strains", "values": {"isotropic shear modulus": 158, "isotropic Young's modulus": 385}, "minus_measured": {"isotropic shear modulus": 31, "isotropic Young's modulus": 79}}, {"method": "BLYP", "program": "our DFT code", "structure_from": "BLYP", "calculation": "small strains", "values": {"isotropic shear modulus": 132, "isotropic Young's modulus": 323}, "minus_measured": {"isotropic shear modulus": 5, "isotropic Young's modulus": 17}, "vCPU_hours": 1.4, "longest_run": "Our DFT code, BLYP relaxation in a fixed cell for the elastic constants (16 atoms, 1,323 k-points, 5 steps): 2.3 min on 16 vCPUs (Intel Xeon)"}, {"method": "PBE", "program": "our DFT code", "structure_from": "PBE", "calculation": "small strains", "values": {"isotropic shear modulus": 148, "isotropic Young's modulus": 361}, "minus_measured": {"isotropic shear modulus": 21, "isotropic Young's modulus": 55}, "vCPU_hours": 0.86, "longest_run": "Our DFT code, PBE relaxation in a fixed cell for the elastic constants (16 atoms, 1,323 k-points, 6 steps): 75 s on 16 vCPUs (AMD EPYC)"}, {"method": "PBEsol", "program": "our DFT code", "structure_from": "PBEsol", "calculation": "small strains", "values": {"isotropic shear modulus": 156, "isotropic Young's modulus": 381}, "minus_measured": {"isotropic shear modulus": 29, "isotropic Young's modulus": 75}, "vCPU_hours": 1.8, "longest_run": "Our DFT code, PBEsol relaxation in a fixed cell for the elastic constants (16 atoms, 1,452 k-points, 5 steps): 2.8 min on 16 vCPUs (Intel Xeon)"}, {"method": "revPBE", "program": "our DFT code", "structure_from": "revPBE", "calculation": "small strains", "values": {"isotropic shear modulus": 145, "isotropic Young's modulus": 353}, "minus_measured": {"isotropic shear modulus": 18, "isotropic Young's modulus": 47}, "vCPU_hours": 0.99, "longest_run": "Our DFT code, revPBE relaxation in a fixed cell for the elastic constants (16 atoms, 1,323 k-points, 5 steps): 1.8 min on 16 vCPUs (AMD EPYC)"}, {"method": "RPBE", "program": "our DFT code", "structure_from": "RPBE", "calculation": "small strains", "values": {"isotropic shear modulus": 144, "isotropic Young's modulus": 350}, "minus_measured": {"isotropic shear modulus": 17, "isotropic Young's modulus": 44}, "vCPU_hours": 1.6, "longest_run": "Our DFT code, RPBE relaxation in a fixed cell for the elastic constants (16 atoms, 1,323 k-points, 6 steps): 3.3 min on 16 vCPUs (Intel Xeon)"}], "GGAs with dispersion forces": [{"method": "BEEF-vdW", "program": "VASP 6.6.1", "structure_from": "BEEF-vdW", "calculation": "small strains", "values": {"isotropic shear modulus": 147, "isotropic Young's modulus": 360}, "minus_measured": {"isotropic shear modulus": 20, "isotropic Young's modulus": 54}}, {"method": "optB86b-vdW", "program": "VASP 6.6.1", "structure_from": "optB86b-vdW", "calculation": "small strains", "values": {"isotropic shear modulus": 150, "isotropic Young's modulus": 367}, "minus_measured": {"isotropic shear modulus": 23, "isotropic Young's modulus": 61}}, {"method": "optB88-vdW", "program": "VASP 6.6.1", "structure_from": "optB88-vdW", "calculation": "small strains", "values": {"isotropic shear modulus": 144, "isotropic Young's modulus": 353}, "minus_measured": {"isotropic shear modulus": 17, "isotropic Young's modulus": 47}}, {"method": "PBE+D3", "program": "our DFT code", "structure_from": "PBE+D3", "calculation": "small strains", "values": {"isotropic shear modulus": 157, "isotropic Young's modulus": 385}, "minus_measured": {"isotropic shear modulus": 30, "isotropic Young's modulus": 79}, "vCPU_hours": 1.0, "longest_run": "Our DFT code, PBE+D3 relaxation in a fixed cell for the elastic constants (16 atoms, 1,452 k-points, 6 steps): 1.8 min on 16 vCPUs (AMD EPYC)"}, {"method": "rev-vdW-DF2", "program": "VASP 6.6.1", "structure_from": "rev-vdW-DF2", "calculation": "small strains", "values": {"isotropic shear modulus": 149, "isotropic Young's modulus": 366}, "minus_measured": {"isotropic shear modulus": 22, "isotropic Young's modulus": 60}}, {"method": "revPBE+D3", "program": "our DFT code", "structure_from": "revPBE+D3", "calculation": "small strains", "values": {"isotropic shear modulus": 164, "isotropic Young's modulus": 399}, "minus_measured": {"isotropic shear modulus": 37, "isotropic Young's modulus": 93}, "vCPU_hours": 0.97, "longest_run": "Our DFT code, revPBE+D3 relaxation in a fixed cell for the elastic constants (16 atoms, 1,452 k-points, 7 steps): 74 s on 16 vCPUs (AMD EPYC)"}, {"method": "rVV10", "program": "VASP 6.6.1", "structure_from": "rVV10", "calculation": "small strains", "values": {"isotropic shear modulus": 141, "isotropic Young's modulus": 347}, "minus_measured": {"isotropic shear modulus": 14, "isotropic Young's modulus": 41}}, {"method": "vdW-DF-cx", "program": "VASP 6.6.1", "structure_from": "vdW-DF-cx", "calculation": "small strains", "values": {"isotropic shear modulus": 153, "isotropic Young's modulus": 375}, "minus_measured": {"isotropic shear modulus": 26, "isotropic Young's modulus": 69}}, {"method": "vdW-DF2", "program": "VASP 6.6.1", "structure_from": "vdW-DF2", "calculation": "small strains", "values": {"isotropic shear modulus": 127, "isotropic Young's modulus": 312}, "minus_measured": {"isotropic shear modulus": 0, "isotropic Young's modulus": 6}}, {"method": "vdW-DF3-opt2", "program": "VASP 6.6.1", "structure_from": "vdW-DF3-opt2", "calculation": "small strains", "values": {"isotropic shear modulus": 150, "isotropic Young's modulus": 368}, "minus_measured": {"isotropic shear modulus": 23, "isotropic Young's modulus": 62}}], "meta-GGAs": [{"method": "LAK", "program": "VASP 6.6.1", "structure_from": "LAK", "calculation": "small strains", "values": {"isotropic shear modulus": 151, "isotropic Young's modulus": 368}, "minus_measured": {"isotropic shear modulus": 24, "isotropic Young's modulus": 62}}, {"method": "MS2", "program": "VASP 6.6.1", "structure_from": "MS2", "calculation": "small strains", "values": {"isotropic shear modulus": 156, "isotropic Young's modulus": 381}, "minus_measured": {"isotropic shear modulus": 29, "isotropic Young's modulus": 75}}, {"method": "OFR2", "program": "VASP 6.6.1", "structure_from": "OFR2", "calculation": "small strains", "values": {"isotropic shear modulus": 150, "isotropic Young's modulus": 370}, "minus_measured": {"isotropic shear modulus": 23, "isotropic Young's modulus": 64}}, {"method": "revTPSS", "program": "VASP 6.6.1", "structure_from": "revTPSS", "calculation": "small strains", "values": {"isotropic shear modulus": 155, "isotropic Young's modulus": 378}, "minus_measured": {"isotropic shear modulus": 28, "isotropic Young's modulus": 72}}, {"method": "r²SCAN", "program": "our DFT code", "structure_from": "r²SCAN", "calculation": "small strains", "values": {"isotropic shear modulus": 154, "isotropic Young's modulus": 376}, "minus_measured": {"isotropic shear modulus": 27, "isotropic Young's modulus": 70}, "vCPU_hours": 2.6, "longest_run": "Our DFT code, r²SCAN relaxation in a fixed cell for the elastic constants (16 atoms, 1,452 k-points, 6 steps): 5.5 min on 16 vCPUs (Intel Xeon)"}, {"method": "r²SCAN", "program": "VASP 6.6.1", "structure_from": "r²SCAN", "calculation": "small strains", "values": {"isotropic shear modulus": 154, "isotropic Young's modulus": 376}, "minus_measured": {"isotropic shear modulus": 27, "isotropic Young's modulus": 70}}, {"method": "r²SCAN+D3", "program": "our DFT code", "structure_from": "r²SCAN+D3", "calculation": "small strains", "values": {"isotropic shear modulus": 159, "isotropic Young's modulus": 388}, "minus_measured": {"isotropic shear modulus": 32, "isotropic Young's modulus": 82}, "vCPU_hours": 1.6, "longest_run": "Our DFT code, r²SCAN+D3 relaxation in a fixed cell for the elastic constants (16 atoms, 1,452 k-points, 6 steps): 2.7 min on 16 vCPUs (AMD EPYC)"}, {"method": "r²SCAN+D4", "program": "our DFT code", "structure_from": "r²SCAN+D4", "calculation": "small strains", "values": {"isotropic shear modulus": 156, "isotropic Young's modulus": 382}, "minus_measured": {"isotropic shear modulus": 29, "isotropic Young's modulus": 76}, "vCPU_hours": 2.0, "longest_run": "Our DFT code, r²SCAN+D4 relaxation in a fixed cell for the elastic constants (16 atoms, 1,452 k-points, 6 steps): 4.1 min on 16 vCPUs (Intel Xeon)"}, {"method": "r²SCAN+rVV10", "program": "our DFT code", "structure_from": "r²SCAN+rVV10", "calculation": "small strains", "values": {"isotropic shear modulus": 156, "isotropic Young's modulus": 382}, "minus_measured": {"isotropic shear modulus": 29, "isotropic Young's modulus": 76}, "vCPU_hours": 2.0, "longest_run": "Our DFT code, r²SCAN+rVV10 relaxation in a fixed cell for the elastic constants (16 atoms, 1,452 k-points, 6 steps): 2.5 min on 16 vCPUs (AMD EPYC)"}, {"method": "SCAN", "program": "VASP 6.6.1", "structure_from": "SCAN", "calculation": "small strains", "values": {"isotropic shear modulus": 154, "isotropic Young's modulus": 376}, "minus_measured": {"isotropic shear modulus": 27, "isotropic Young's modulus": 70}}], "hybrid functionals": [{"method": "B3LYP", "program": "our DFT code", "structure_from": "B3LYP", "calculation": "small strains in a hybrid", "notes": ["Our DFT code strained the relaxed crystal in B3LYP. Its stresses are corrected for a coarse k-mesh by runs of r²SCAN."], "caution": "Some of these results are doubtful; see the notes after them.", "values": {"isotropic shear modulus": 150, "isotropic Young's modulus": 366}, "minus_measured": {"isotropic shear modulus": 23, "isotropic Young's modulus": 60}, "vCPU_hours": 7.2, "longest_run": "Our DFT code, B3LYP relaxation in a fixed cell for the elastic constants (16 atoms, 64 k-points, 6 steps): 4.3 min on 16 vCPUs (AMD EPYC)", "notes_on_the_results": {"notes": ["With 162 k-points on the coarse mesh in place of 64, the bulk and shear moduli are 218 and 145 GPa, and single strains' stiffnesses move by up to 8%."]}}, {"method": "HSE06", "program": "our DFT code", "structure_from": "HSE06", "calculation": "small strains in HSE06", "notes": ["Our DFT code strained the relaxed crystal in HSE06. Its stresses are corrected for a coarse k-mesh by runs of r²SCAN."], "caution": "Some of these results are doubtful; see the notes after them.", "values": {"isotropic shear modulus": 164, "isotropic Young's modulus": 400}, "minus_measured": {"isotropic shear modulus": 37, "isotropic Young's modulus": 94}, "vCPU_hours": 7.0, "longest_run": "Our DFT code, HSE06 relaxation in a fixed cell for the elastic constants (16 atoms, 64 k-points, 6 steps): 4.2 min on 16 vCPUs (AMD EPYC)", "notes_on_the_results": {"notes": ["With 162 k-points on the coarse mesh in place of 64, the bulk and shear moduli are 238 and 163 GPa, and single strains' stiffnesses move by up to 2%."]}}, {"method": "HSE06+D3", "program": "our DFT code", "structure_from": "HSE06+D3", "calculation": "small strains in HSE06", "notes": ["Our DFT code strained the relaxed crystal in HSE06+D3. Its stresses are corrected for a coarse k-mesh by runs of r²SCAN+rVV10."], "values": {"isotropic shear modulus": 181, "isotropic Young's modulus": 439}, "minus_measured": {"isotropic shear modulus": 54, "isotropic Young's modulus": 133}, "vCPU_hours": 6.5, "longest_run": "Our DFT code, HSE06+D3 single point for the elastic constants (16 atoms, 128 k-points): 4.3 min on 16 vCPUs (Intel Xeon)", "notes_on_the_results": {"notes": ["With 128 k-points on the coarse mesh in place of 49, the bulk and shear moduli are 258 and 179 GPa, and single strains' stiffnesses move by up to 3%."]}}, {"method": "HSEsol", "program": "our DFT code", "structure_from": "HSEsol", "calculation": "small strains in a hybrid", "notes": ["Our DFT code strained the relaxed crystal in HSEsol. Its stresses are corrected for a coarse k-mesh by runs of r²SCAN."], "caution": "Some of these results are doubtful; see the notes after them.", "values": {"isotropic shear modulus": 169, "isotropic Young's modulus": 413}, "minus_measured": {"isotropic shear modulus": 42, "isotropic Young's modulus": 107}, "vCPU_hours": 7.6, "longest_run": "Our DFT code, HSEsol relaxation in a fixed cell for the elastic constants (16 atoms, 64 k-points, 5 steps): 4.1 min on 16 vCPUs (Intel Xeon)", "notes_on_the_results": {"notes": ["With 162 k-points on the coarse mesh in place of 64, the bulk and shear moduli are 246 and 168 GPa, and single strains' stiffnesses move by up to 2%."]}}, {"method": "PBE0", "program": "our DFT code", "structure_from": "PBE0", "calculation": "small strains in a hybrid", "notes": ["Our DFT code strained the relaxed crystal in PBE0. Its stresses are corrected for a coarse k-mesh by runs of r²SCAN."], "values": {"isotropic shear modulus": 165, "isotropic Young's modulus": 403}, "minus_measured": {"isotropic shear modulus": 38, "isotropic Young's modulus": 97}, "vCPU_hours": 7.4, "longest_run": "Our DFT code, PBE0 relaxation in a fixed cell for the elastic constants (16 atoms, 64 k-points, 5 steps): 7.1 min on 16 vCPUs (Intel Xeon)", "notes_on_the_results": {"notes": ["With 162 k-points on the coarse mesh in place of 64, the bulk and shear moduli are 238 and 160 GPa, and single strains' stiffnesses move by up to 9%."]}}, {"method": "r²SCAN0", "program": "our DFT code", "structure_from": "r²SCAN0", "calculation": "small strains in a hybrid", "notes": ["Our DFT code strained the relaxed crystal in r²SCAN0. Its stresses are corrected for a coarse k-mesh by runs of r²SCAN."], "caution": "Some of these results are doubtful; see the notes after them.", "values": {"isotropic shear modulus": 166, "isotropic Young's modulus": 406}, "minus_measured": {"isotropic shear modulus": 39, "isotropic Young's modulus": 100}, "vCPU_hours": 8.0, "longest_run": "Our DFT code, r²SCAN0 relaxation in a fixed cell for the elastic constants (16 atoms, 64 k-points, 5 steps): 6.7 min on 16 vCPUs (Intel Xeon)", "notes_on_the_results": {"notes": ["With 162 k-points on the coarse mesh in place of 64, the bulk and shear moduli are 243 and 161 GPa, and single strains' stiffnesses move by up to 8%."]}}, {"method": "r²SCANh", "program": "our DFT code", "structure_from": "r²SCANh", "calculation": "small strains in a hybrid", "notes": ["Our DFT code strained the relaxed crystal in r²SCANh. Its stresses are corrected for a coarse k-mesh by runs of r²SCAN."], "caution": "Some of these results are doubtful; see the notes after them.", "values": {"isotropic shear modulus": 159, "isotropic Young's modulus": 388}, "minus_measured": {"isotropic shear modulus": 32, "isotropic Young's modulus": 82}, "vCPU_hours": 7.7, "longest_run": "Our DFT code, r²SCANh relaxation in a fixed cell for the elastic constants (16 atoms, 64 k-points, 4 steps): 5.2 min on 16 vCPUs (Intel Xeon)", "notes_on_the_results": {"notes": ["With 162 k-points on the coarse mesh in place of 64, the bulk and shear moduli are 233 and 157 GPa, and single strains' stiffnesses move by up to 3%."]}}]}, "notes_on_the_results": {"notes_on_several_methods": [{"methods": ["B3LYP", "HSE06", "HSEsol", "r²SCAN0", "r²SCANh"], "note": "r²SCAN has next to no gap there, so that correction is rough."}]}}